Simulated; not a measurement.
{"formula": "ZnO", "space_group": "P6_3mc", "property": "cell", "units": {"volume": "Å³ per atom", "a": "Å", "c": "Å"}, "notes": ["The measured volume is a single paper's, mostly at room temperature, and other papers' can differ from it by 1 or 2%.", "A calculated cell leaves out zero-point and thermal expansion, unless its method names them.", "The starting structure is a measured one from the Crystallography Open Database, with 4 atoms in the primitive cell.", "A method without structure_from relaxed the crystal itself. Its time sums all of its runs on this crystal, with any search of magnetic orders. A method with structure_from starts from that ground state, whose runs its time leaves out, and so does one with relaxed_again_from, which then relaxes the crystal by its own method. Runs on elements and free atoms, which many crystals share, are mostly left out too. Machines differ, so like runs' times can differ severalfold. K-points are counted before symmetry."], "measured": [{"quantity": "volume", "value": 11.9, "conditions": "at 298 K", "source": "Schreyer et al., Journal of Applied Crystallography, 2014; COD 2300450"}, {"quantity": "a", "value": 3.249, "conditions": "at 298 K", "source": "Schreyer et al., Journal of Applied Crystallography, 2014; COD 2300450"}, {"quantity": "c", "value": 5.206, "conditions": "at 298 K", "source": "Schreyer et al., Journal of Applied Crystallography, 2014; COD 2300450"}], "calculated": {"the local density approximation": [{"method": "LDA", "program": "our DFT code", "values": {"volume": 11.33, "a": 3.187, "c": 5.152}, "minus_measured": {"volume": -0.57, "a": -0.062, "c": -0.054}, "volume_above_measured_percent": -4.8, "vCPU_hours": 0.02, "longest_run": "Our DFT code, LDA relaxation (4 atoms, 486 k-points, 5 steps): 6 s on 4 vCPUs (Intel Xeon)"}], "GGAs": [{"method": "AM05", "program": "VASP 6.6.1", "values": {"volume": 11.84, "a": 3.236, "c": 5.222}, "minus_measured": {"volume": -0.06, "a": -0.013, "c": 0.016}, "volume_above_measured_percent": -0.5}, {"method": "BLYP", "program": "our DFT code", "values": {"volume": 12.73, "a": 3.312, "c": 5.358}, "minus_measured": {"volume": 0.83, "a": 0.063, "c": 0.152}, "volume_above_measured_percent": 7.0, "vCPU_hours": 0.022, "longest_run": "Our DFT code, BLYP relaxation (4 atoms, 486 k-points, 7 steps): 8 s on 4 vCPUs (Intel Xeon)"}, {"method": "PBE", "program": "VASP 6.6.1", "values": {"volume": 12.35, "a": 3.282, "c": 5.298}, "minus_measured": {"volume": 0.45, "a": 0.033, "c": 0.092}, "volume_above_measured_percent": 3.8}, {"method": "PBE", "program": "our DFT code", "values": {"volume": 12.32, "a": 3.279, "c": 5.293}, "minus_measured": {"volume": 0.42, "a": 0.03, "c": 0.087}, "volume_above_measured_percent": 3.6, "vCPU_hours": 0.022, "longest_run": "Our DFT code, PBE relaxation (4 atoms, 486 k-points, 7 steps): 7 s on 4 vCPUs (Intel Xeon)"}, {"method": "PBEsol", "program": "our DFT code", "values": {"volume": 11.78, "a": 3.23, "c": 5.213}, "minus_measured": {"volume": -0.12, "a": -0.019, "c": 0.007}, "volume_above_measured_percent": -1.0, "vCPU_hours": 0.021, "longest_run": "Our DFT code, PBEsol relaxation (4 atoms, 486 k-points, 5 steps): 5 s on 4 vCPUs (Intel Xeon)"}, {"method": "PBEsol", "program": "VASP 6.6.1", "values": {"volume": 11.79, "a": 3.231, "c": 5.216}, "minus_measured": {"volume": -0.11, "a": -0.018, "c": 0.01}, "volume_above_measured_percent": -0.9}, {"method": "revPBE", "program": "our DFT code", "values": {"volume": 12.64, "a": 3.307, "c": 5.336}, "minus_measured": {"volume": 0.74, "a": 0.058, "c": 0.13}, "volume_above_measured_percent": 6.2, "vCPU_hours": 0.023, "longest_run": "Our DFT code, revPBE relaxation (4 atoms, 486 k-points, 7 steps): 8 s on 4 vCPUs (Intel Xeon)"}, {"method": "RPBE", "program": "our DFT code", "values": {"volume": 12.76, "a": 3.318, "c": 5.353}, "minus_measured": {"volume": 0.86, "a": 0.069, "c": 0.147}, "volume_above_measured_percent": 7.2, "vCPU_hours": 0.036, "longest_run": "Our DFT code, RPBE relaxation (4 atoms, 486 k-points, 8 steps): 12 s on 4 vCPUs (Intel Xeon)"}], "GGAs with dispersion forces": [{"method": "BEEF-vdW", "program": "VASP 6.6.1", "values": {"volume": 12.52, "a": 3.294, "c": 5.329}, "minus_measured": {"volume": 0.62, "a": 0.045, "c": 0.123}, "volume_above_measured_percent": 5.2}, {"method": "optB86b-vdW", "program": "VASP 6.6.1", "values": {"volume": 12.02, "a": 3.251, "c": 5.254}, "minus_measured": {"volume": 0.12, "a": 0.002, "c": 0.048}, "volume_above_measured_percent": 1.0}, {"method": "optB88-vdW", "program": "VASP 6.6.1", "values": {"volume": 12.16, "a": 3.262, "c": 5.278}, "minus_measured": {"volume": 0.26, "a": 0.013, "c": 0.072}, "volume_above_measured_percent": 2.2}, {"method": "PBE+D3", "program": "our DFT code", "values": {"volume": 12.05, "a": 3.255, "c": 5.255}, "minus_measured": {"volume": 0.15, "a": 0.006, "c": 0.049}, "volume_above_measured_percent": 1.3, "vCPU_hours": 0.02, "longest_run": "Our DFT code, PBE+D3 relaxation (4 atoms, 486 k-points, 5 steps): 5 s on 4 vCPUs (Intel Xeon)"}, {"method": "rev-vdW-DF2", "program": "VASP 6.6.1", "values": {"volume": 12.07, "a": 3.255, "c": 5.263}, "minus_measured": {"volume": 0.17, "a": 0.006, "c": 0.057}, "volume_above_measured_percent": 1.4}, {"method": "revPBE+D3", "program": "our DFT code", "values": {"volume": 12.08, "a": 3.256, "c": 5.262}, "minus_measured": {"volume": 0.18, "a": 0.007, "c": 0.056}, "volume_above_measured_percent": 1.5, "vCPU_hours": 0.029, "longest_run": "Our DFT code, revPBE+D3 single point with band energies (4 atoms, 600 k-points, bands at 3 k-points): 7 s on 4 vCPUs (Intel Xeon)"}, {"method": "rVV10", "program": "VASP 6.6.1", "values": {"volume": 12.43, "a": 3.286, "c": 5.318}, "minus_measured": {"volume": 0.53, "a": 0.037, "c": 0.112}, "volume_above_measured_percent": 4.5}, {"method": "vdW-DF-cx", "program": "VASP 6.6.1", "values": {"volume": 11.88, "a": 3.238, "c": 5.233}, "minus_measured": {"volume": -0.02, "a": -0.011, "c": 0.027}, "volume_above_measured_percent": -0.1}, {"method": "vdW-DF2", "program": "VASP 6.6.1", "values": {"volume": 13.02, "a": 3.336, "c": 5.405}, "minus_measured": {"volume": 1.12, "a": 0.087, "c": 0.199}, "volume_above_measured_percent": 9.5}, {"method": "vdW-DF3-opt2", "program": "VASP 6.6.1", "values": {"volume": 12.0, "a": 3.249, "c": 5.254}, "minus_measured": {"volume": 0.1, "a": 0.0, "c": 0.048}, "volume_above_measured_percent": 0.9}], "meta-GGAs": [{"method": "LAK", "program": "VASP 6.6.1", "values": {"volume": 12.24, "a": 3.273, "c": 5.279}, "minus_measured": {"volume": 0.34, "a": 0.024, "c": 0.073}, "volume_above_measured_percent": 2.9}, {"method": "MS2", "program": "VASP 6.6.1", "values": {"volume": 11.77, "a": 3.231, "c": 5.211}, "minus_measured": {"volume": -0.13, "a": -0.018, "c": 0.005}, "volume_above_measured_percent": -1.0}, {"method": "revTPSS", "program": "VASP 6.6.1", "values": {"volume": 12.06, "a": 3.26, "c": 5.24}, "minus_measured": {"volume": 0.16, "a": 0.011, "c": 0.034}, "volume_above_measured_percent": 1.3}, {"method": "r²SCAN", "program": "our DFT code", "values": {"volume": 11.81, "a": 3.236, "c": 5.21}, "minus_measured": {"volume": -0.09, "a": -0.013, "c": 0.004}, "volume_above_measured_percent": -0.7, "vCPU_hours": 0.033, "longest_run": "Our DFT code, r²SCAN single point (4 atoms, 245 k-points, spin-polarised): 11 s on 4 vCPUs (Intel Xeon)"}, {"method": "r²SCAN", "program": "VASP 6.6.1", "values": {"volume": 11.85, "a": 3.24, "c": 5.215}, "minus_measured": {"volume": -0.05, "a": -0.009, "c": 0.009}, "volume_above_measured_percent": -0.4}, {"method": "r²SCAN", "program": "ABINIT 10.8.3", "values": {"volume": 11.84, "a": 3.238, "c": 5.216}, "minus_measured": {"volume": -0.06, "a": -0.011, "c": 0.01}, "volume_above_measured_percent": -0.5}, {"method": "r²SCAN+D3", "program": "our DFT code", "values": {"volume": 11.69, "a": 3.225, "c": 5.191}, "minus_measured": {"volume": -0.21, "a": -0.024, "c": -0.015}, "volume_above_measured_percent": -1.7, "vCPU_hours": 0.029, "longest_run": "Our DFT code, r²SCAN+D3 single point (4 atoms, 1,008 k-points): 10 s on 4 vCPUs (Intel Xeon)"}, {"method": "r²SCAN+D4", "program": "our DFT code", "values": {"volume": 11.7, "a": 3.227, "c": 5.193}, "minus_measured": {"volume": -0.2, "a": -0.022, "c": -0.013}, "volume_above_measured_percent": -1.6, "vCPU_hours": 0.021, "longest_run": "Our DFT code, r²SCAN+D4 single point (4 atoms, 245 k-points, spin-polarised): 5 s on 4 vCPUs (Intel Xeon)"}, {"method": "r²SCAN+rVV10", "program": "our DFT code", "values": {"volume": 11.7, "a": 3.226, "c": 5.194}, "minus_measured": {"volume": -0.2, "a": -0.023, "c": -0.012}, "volume_above_measured_percent": -1.6, "vCPU_hours": 0.039, "longest_run": "Our DFT code, r²SCAN+rVV10 single point with band energies (4 atoms, 245 k-points, bands at 125 k-points): 16 s on 4 vCPUs (Intel Xeon)"}, {"method": "SCAN", "program": "VASP 6.6.1", "values": {"volume": 11.76, "a": 3.23, "c": 5.206}, "minus_measured": {"volume": -0.14, "a": -0.019, "c": 0.0}, "volume_above_measured_percent": -1.2}], "hybrid functionals": [{"method": "B3LYP", "program": "our DFT code", "values": {"volume": 12.26, "a": 3.275, "c": 5.28}, "minus_measured": {"volume": 0.36, "a": 0.026, "c": 0.074}, "volume_above_measured_percent": 3.1, "vCPU_hours": 0.14, "longest_run": "Our DFT code, B3LYP relaxation (4 atoms, 144 k-points, 5 steps): 17 s on 16 vCPUs (Intel Xeon)"}, {"method": "HSE06", "program": "our DFT code", "values": {"volume": 11.94, "a": 3.249, "c": 5.223}, "minus_measured": {"volume": 0.04, "a": 0.0, "c": 0.017}, "volume_above_measured_percent": 0.4, "vCPU_hours": 0.13, "longest_run": "Our DFT code, HSE06 relaxation (4 atoms, 144 k-points, 4 steps): 15 s on 16 vCPUs (Intel Xeon)"}, {"method": "HSE06", "program": "VASP 6.6.1", "values": {"volume": 11.97, "a": 3.253, "c": 5.225}, "minus_measured": {"volume": 0.07, "a": 0.004, "c": 0.019}, "volume_above_measured_percent": 0.6}, {"method": "HSE06+D3", "program": "our DFT code", "values": {"volume": 11.67, "a": 3.226, "c": 5.18}, "minus_measured": {"volume": -0.23, "a": -0.023, "c": -0.026}, "volume_above_measured_percent": -1.9, "vCPU_hours": 0.3, "longest_run": "Our DFT code, HSE06+D3 relaxation (4 atoms, 144 k-points, 4 steps): 41 s on 16 vCPUs (Intel Xeon)"}, {"method": "HSEsol", "program": "our DFT code", "values": {"volume": 11.57, "a": 3.215, "c": 5.167}, "minus_measured": {"volume": -0.33, "a": -0.034, "c": -0.039}, "volume_above_measured_percent": -2.8, "vCPU_hours": 0.34, "longest_run": "Our DFT code, HSEsol relaxation (4 atoms, 144 k-points, 4 steps): 44 s on 16 vCPUs (Intel Xeon)"}, {"method": "PBE0", "program": "our DFT code", "values": {"volume": 11.92, "a": 3.248, "c": 5.221}, "minus_measured": {"volume": 0.02, "a": -0.001, "c": 0.015}, "volume_above_measured_percent": 0.2, "vCPU_hours": 0.15, "longest_run": "Our DFT code, PBE0 relaxation (4 atoms, 144 k-points, 4 steps): 17 s on 16 vCPUs (Intel Xeon)"}, {"method": "r²SCAN0", "program": "our DFT code", "values": {"volume": 11.65, "a": 3.224, "c": 5.174}, "minus_measured": {"volume": -0.25, "a": -0.025, "c": -0.032}, "volume_above_measured_percent": -2.1, "vCPU_hours": 0.15, "longest_run": "Our DFT code, r²SCAN0 relaxation (4 atoms, 144 k-points, 4 steps): 17 s on 16 vCPUs (Intel Xeon)"}, {"method": "r²SCANh", "program": "our DFT code", "values": {"volume": 11.74, "a": 3.231, "c": 5.195}, "minus_measured": {"volume": -0.16, "a": -0.018, "c": -0.011}, "volume_above_measured_percent": -1.3, "vCPU_hours": 0.23, "longest_run": "Our DFT code, r²SCANh relaxation (4 atoms, 144 k-points, 4 steps): 34 s on 16 vCPUs (Intel Xeon)"}]}, "without_a_value": [{"methods": ["r²SCAN-L in VASP"], "why": "Our set-up doesn't run it."}, {"methods": ["OFR2 in VASP"], "why": "Our set-up doesn't run it."}]}